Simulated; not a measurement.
{"formula": "Tb", "space_group": "P6_3/mmc", "property": "sound and Debye temperature", "units": {"longitudinal speed of sound": "km/s", "transverse speed of sound": "km/s", "Debye temperature": "K"}, "notes": ["The starting structure is a measured one from the Crystallography Open Database, with 2 atoms in the primitive cell.", "Our PAW files hold the 4f electrons of Tb in the core, as those of a trivalent ion, so its 4f moments and levels are left out unless a method treats that shell by name.", "Each ground state has the lowest of a few collinear magnetic orders, which needn't be the real crystal's.", "A method without structure_from relaxed the crystal itself. Its time sums all of its runs on this crystal, with any search of magnetic orders. A method with structure_from starts from that ground state, whose runs its time leaves out, and so does one with relaxed_again_from, which then relaxes the crystal by its own method. Runs on elements and free atoms, which many crystals share, are mostly left out too. Machines differ, so like runs' times can differ severalfold. K-points are counted before symmetry."], "measured": [{"quantity": "longitudinal speed of sound", "value": 2.94, "source": "quoted by Marsh, LASL Shock Hugoniot Data, 1980"}, {"quantity": "transverse speed of sound", "value": 1.69, "source": "quoted by Marsh, LASL Shock Hugoniot Data, 1980"}, {"quantity": "Debye temperature", "value": 176, "conditions": "in the low-temperature limit", "source": "quoted by KnowledgeDoor's Elements Handbook"}], "calculated": {"hybrid functionals": [{"method": "r²SCAN0, from the polycrystal's moduli", "program": "dft", "structure_from": "r²SCAN0", "calculation": "small strains in a hybrid", "magnetic_order_of_its_ground_state": "ferromagnetic", "qualified_as": {"Debye temperature": "perhaps far from converged in the k-mesh"}, "notes": ["With unscreened exchange a metal's shear constants may be further off.", "A hybrid's shear constants of a metal may be far from converged on this k-mesh, and any instability may be the mesh's. In one test in PBE0, C₁₁ − C₁₂ ran from −29 to +86 GPa over five meshes."], "caution": "Some of these results are doubtful; see the notes after them.", "values": {"Debye temperature": 211}, "vCPU_hours": 100, "longest_run": "r²SCAN0 single point for the elastic constants, unfinished (2 atoms, 1,176 k-points, spin-polarised): 5.0 h on 16 vCPUs (Intel Xeon)", "notes_on_the_results": {"notes": ["The DFT code strained the relaxed crystal in r²SCAN0. Its largest moment is 0.44 μB. Its stresses are corrected for a coarse k-mesh by runs of r²SCAN.", "r²SCAN has next to no gap there, so that correction is rough."]}}]}, "without_a_value": [{"methods": ["small strains in a hybrid, on HSEsol"], "why": "It ran, and gave no value of this that we count. Its report says: There are no reliable elastic constants in HSEsol. A strained cell lies 2.0 meV per atom higher than it would if its stress were linear in the strain, so the stresses give no reliable elastic constants. That can happen where a strain lets an open shell's orbitals or spins settle into another state, or where the crystal is near an instability."}, {"methods": ["small strains in a hybrid, on B3LYP"], "why": "It ran, and gave no value of this that we count. Its report says: There are no reliable elastic constants in B3LYP. The change in r²SCAN's energies between the two k-meshes doesn't fit a stress that is linear in the strain, so it can't correct for the coarse k-mesh."}, {"methods": ["small strains in a hybrid, on r²SCANh"], "why": "It ran, and gave no value of this that we count. Its report says: There are no reliable elastic constants in r²SCANh. The change in r²SCAN's energies between the two k-meshes doesn't fit a stress that is linear in the strain, so it can't correct for the coarse k-mesh."}, {"methods": ["small strains in HSE06, on HSE06"], "why": "It ran, and gave no value of this that we count. Its report says: There are no reliable elastic constants in HSE06. The change in r²SCAN's energies between the two k-meshes doesn't fit a stress that is linear in the strain, so it can't correct for the coarse k-mesh."}, {"methods": ["small strains in HSE06, on HSE06+D3"], "why": "It ran, and gave no value of this that we count. Its report says: There are no reliable elastic constants in HSE06+D3. The change in r²SCAN's energies between the two k-meshes doesn't fit a stress that is linear in the strain, so it can't correct for the coarse k-mesh."}]}